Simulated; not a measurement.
{"formula": "Ni2SiO4", "space_group": "Fd-3m", "property": "formation and cohesive energy", "units": {"formation energy": "eV per atom", "cohesive energy": "eV per atom"}, "notes": ["A measured enthalpy of formation is usually for about 298 K, and from the elements in their standard states. It includes zero-point motion and the heat that the compound and its elements take up from 0 K, which a calculated formation energy leaves out.", "The measured volume is a single paper's, mostly at room temperature, and other papers' can differ from it by 1 or 2%.", "The starting structure is a measured one from the Crystallography Open Database, with 14 atoms in the primitive cell.", "The ground states with a U are in r²SCAN+U (U = 2.4 eV on Ni) and PBE+U (U = 6.2 eV on Ni).", "Each ground state has the lowest of a few collinear magnetic orders, which needn't be the real crystal's.", "A method without structure_from relaxed the crystal itself. Its time sums all of its runs on this crystal, with any search of magnetic orders. A method with structure_from starts from that ground state, whose runs its time leaves out, and so does one with relaxed_again_from, which then relaxes the crystal by its own method. Runs on elements and free atoms, which many crystals share, are mostly left out too. Machines differ, so like runs' times can differ severalfold. K-points are counted before symmetry."], "notes_on_several_methods": [{"methods": ["B3LYP", "HSE06", "HSE06+D3", "HSEsol", "PBE0", "r²SCAN0", "r²SCANh"], "note": "Elemental Ni's magnetic order and energy are in doubt, since its d orbitals have several states. In our tests in HSE06, a ferromagnet of lower symmetry lay 0.05 eV per atom below the cubic one that was compared."}], "measured": [{"quantity": "enthalpy of formation", "value": -2.058, "conditions": "at 298 K, from calorimetry and phase equilibria, taken here to be of the form with space group Fd-3m", "source": "assessed by Robie et al., American Mineralogist, 1984"}, {"quantity": "cohesive energy", "value": 5.47, "conditions": "as an enthalpy, which we made from the first enthalpy of formation above and the elements' measured enthalpies of atomisation at 298 K", "source": "for the elements, McBride et al., NASA Glenn Coefficients for Calculating Thermodynamic Properties of Individual Species, 2002; Cox et al., CODATA Key Values for Thermodynamics, 1989", "remark": "Vibrations, and the free atoms' spin–orbit coupling, usually put such a value below the cohesive energy that is calculated without them, most of all with light or with heavy elements."}], "calculated": {"the local density approximation": [{"method": "LDA", "program": "our DFT code", "notes": ["Its PAW files were made for PBE, and in tests two programs' LDA formation energies typically differed by 0.01 eV per atom, and by 0.02 in oxides."], "values": {"formation energy": -1.742}, "minus_measured": {"formation energy": 0.316}, "volume_above_measured_percent": -4.5, "magnetic_order": "antiferromagnetic", "vCPU_hours": 0.75, "longest_run": "Our DFT code, LDA single point with band energies (28 atoms, 216 k-points, bands at 79 k-points, spin-polarised): 81 s on 16 vCPUs (Intel Xeon)"}], "GGAs": [{"method": "BLYP", "program": "our DFT code", "values": {"formation energy": -1.581}, "minus_measured": {"formation energy": 0.477}, "volume_above_measured_percent": 6.1, "magnetic_order": "antiferromagnetic", "vCPU_hours": 0.79, "longest_run": "Our DFT code, BLYP single point with band energies (28 atoms, 216 k-points, bands at 28 k-points, spin-polarised): 79 s on 16 vCPUs (Intel Xeon)"}, {"method": "PBE", "program": "our DFT code", "values": {"formation energy": -1.497}, "minus_measured": {"formation energy": 0.561}, "volume_above_measured_percent": 2.9, "magnetic_order": "antiferromagnetic", "vCPU_hours": 0.52, "longest_run": "Our DFT code, PBE single point with band energies (28 atoms, 216 k-points, bands at 28 k-points, spin-polarised): 43 s on 16 vCPUs (Intel Xeon)"}, {"method": "PBEsol", "program": "our DFT code", "values": {"formation energy": -1.549}, "minus_measured": {"formation energy": 0.509}, "volume_above_measured_percent": -1.1, "magnetic_order": "antiferromagnetic", "vCPU_hours": 0.5, "longest_run": "Our DFT code, PBEsol relaxation (28 atoms, 216 k-points, spin-polarised, 7 steps): 38 s on 16 vCPUs (AMD EPYC)"}, {"method": "revPBE", "program": "our DFT code", "values": {"formation energy": -1.365}, "minus_measured": {"formation energy": 0.693}, "volume_above_measured_percent": 5.1, "magnetic_order": "antiferromagnetic", "vCPU_hours": 0.45, "longest_run": "Our DFT code, revPBE relaxation (28 atoms, 216 k-points, spin-polarised, 5 steps): 30 s on 16 vCPUs (AMD EPYC)"}, {"method": "RPBE", "program": "our DFT code", "values": {"formation energy": -1.357}, "minus_measured": {"formation energy": 0.701}, "volume_above_measured_percent": 5.9, "magnetic_order": "antiferromagnetic", "vCPU_hours": 0.45, "longest_run": "Our DFT code, RPBE single point with band energies (28 atoms, 216 k-points, bands at 65 k-points, spin-polarised): 31 s on 16 vCPUs (AMD EPYC)"}], "GGAs with dispersion forces": [{"method": "BEEF-vdW", "program": "VASP 6.6.1", "values": {"formation energy": -1.54}, "minus_measured": {"formation energy": 0.518}, "volume_above_measured_percent": 4.4, "magnetic_order": "antiferromagnetic"}, {"method": "optB86b-vdW", "program": "VASP 6.6.1", "values": {"formation energy": -1.643}, "minus_measured": {"formation energy": 0.415}, "volume_above_measured_percent": 1.0, "magnetic_order": "antiferromagnetic"}, {"method": "optB88-vdW", "program": "VASP 6.6.1", "values": {"formation energy": -1.721}, "minus_measured": {"formation energy": 0.337}, "volume_above_measured_percent": 2.1, "magnetic_order": "antiferromagnetic"}, {"method": "PBE+D3", "program": "our DFT code", "caution": "Some of these results are doubtful; see the notes after them.", "values": {"formation energy": -1.546}, "minus_measured": {"formation energy": 0.512}, "volume_above_measured_percent": 1.2, "magnetic_order": "antiferromagnetic", "vCPU_hours": 0.47, "longest_run": "Our DFT code, PBE+D3 single point with band energies (28 atoms, 216 k-points, bands at 65 k-points, spin-polarised): 33 s on 16 vCPUs (AMD EPYC)", "notes_on_the_results": {"notes": ["D3's coefficients change steeply with this crystal's size, which may have given it a false cell, energy, modulus or magnetic order."]}}, {"method": "rev-vdW-DF2", "program": "VASP 6.6.1", "values": {"formation energy": -1.631}, "minus_measured": {"formation energy": 0.427}, "volume_above_measured_percent": 1.3, "magnetic_order": "antiferromagnetic"}, {"method": "revPBE+D3", "program": "our DFT code", "caution": "Some of these results are doubtful; see the notes after them.", "values": {"formation energy": -1.464}, "minus_measured": {"formation energy": 0.594}, "volume_above_measured_percent": 1.6, "magnetic_order": "antiferromagnetic", "vCPU_hours": 0.52, "longest_run": "Our DFT code, revPBE+D3 single point with band energies (28 atoms, 216 k-points, bands at 65 k-points, spin-polarised): 56 s on 16 vCPUs (Intel Xeon)", "notes_on_the_results": {"notes": ["D3's coefficients change steeply with this crystal's size, which may have given it a false cell, energy, modulus or magnetic order."]}}, {"method": "rVV10", "program": "VASP 6.6.1", "values": {"formation energy": -1.687}, "minus_measured": {"formation energy": 0.371}, "volume_above_measured_percent": 4.2, "magnetic_order": "antiferromagnetic"}, {"method": "vdW-DF-cx", "program": "VASP 6.6.1", "values": {"formation energy": -1.588}, "minus_measured": {"formation energy": 0.47}, "volume_above_measured_percent": 0.0, "magnetic_order": "antiferromagnetic"}, {"method": "vdW-DF2", "program": "VASP 6.6.1", "values": {"formation energy": -1.762}, "minus_measured": {"formation energy": 0.296}, "volume_above_measured_percent": 8.6, "magnetic_order": "antiferromagnetic"}, {"method": "vdW-DF3-opt2", "program": "VASP 6.6.1", "values": {"formation energy": -1.661}, "minus_measured": {"formation energy": 0.397}, "volume_above_measured_percent": 0.8, "magnetic_order": "antiferromagnetic"}], "meta-GGAs": [{"method": "LAK", "program": "VASP 6.6.1", "values": {"formation energy": -2.094}, "minus_measured": {"formation energy": -0.036}, "volume_above_measured_percent": 2.5, "magnetic_order": "ferromagnetic, undecided"}, {"method": "MS2", "program": "VASP 6.6.1", "values": {"formation energy": -1.832}, "minus_measured": {"formation energy": 0.226}, "volume_above_measured_percent": -0.4, "magnetic_order": "antiferromagnetic"}, {"method": "r²SCAN", "program": "our DFT code", "values": {"formation energy": -1.958, "cohesive energy": 5.58}, "minus_measured": {"formation energy": 0.1, "cohesive energy": 0.11}, "volume_above_measured_percent": -0.2, "magnetic_order": "antiferromagnetic", "vCPU_hours": 0.5, "longest_run": "Our DFT code, r²SCAN single point (28 atoms, 216 k-points, spin-polarised): 96 s on 4 vCPUs (Intel Xeon Platinum 8488C)"}, {"method": "r²SCAN", "program": "VASP 6.6.1", "values": {"formation energy": -1.963, "cohesive energy": 5.56}, "minus_measured": {"formation energy": 0.095, "cohesive energy": 0.09}, "volume_above_measured_percent": -0.1, "magnetic_order": "antiferromagnetic"}, {"method": "r²SCAN+D3", "program": "our DFT code", "values": {"formation energy": -1.982}, "minus_measured": {"formation energy": 0.076}, "volume_above_measured_percent": -0.8, "magnetic_order": "antiferromagnetic", "vCPU_hours": 0.47, "longest_run": "Our DFT code, r²SCAN+D3 single point (28 atoms, 216 k-points, spin-polarised): 31 s on 16 vCPUs (Intel Xeon)"}, {"method": "r²SCAN+D4", "program": "our DFT code", "values": {"formation energy": -2.005}, "minus_measured": {"formation energy": 0.053}, "volume_above_measured_percent": -0.7, "magnetic_order": "antiferromagnetic", "vCPU_hours": 0.48, "longest_run": "Our DFT code, r²SCAN+D4 single point (28 atoms, 216 k-points, spin-polarised): 30 s on 16 vCPUs (Intel Xeon)"}, {"method": "r²SCAN+rVV10", "program": "our DFT code", "values": {"formation energy": -2.009, "cohesive energy": 5.73}, "minus_measured": {"formation energy": 0.049, "cohesive energy": 0.26}, "volume_above_measured_percent": -0.9, "magnetic_order": "antiferromagnetic", "vCPU_hours": 0.5, "longest_run": "Our DFT code, r²SCAN+rVV10 single point with band energies (28 atoms, 216 k-points, bands at 43 k-points, spin-polarised): 37 s on 16 vCPUs (AMD EPYC)"}], "functionals with a Hubbard U": [{"method": "PBE+U", "program": "our DFT code", "is_fitted_to_such_measurements": true, "notes": ["The reference energies of O₂, F₂, Cl₂ and each metal with a U, and most values of U, were fitted to measured formation enthalpies, which may have included this crystal's."], "values": {"formation energy": -2.003}, "minus_measured": {"formation energy": 0.055}, "volume_above_measured_percent": 4.5, "magnetic_order": "antiferromagnetic", "vCPU_hours": 0.82, "longest_run": "Our DFT code, PBE+U single point with band energies (28 atoms, 216 k-points, bands at 64 k-points, spin-polarised): 2.0 min on 16 vCPUs (Intel Xeon)"}, {"method": "r²SCAN+U", "program": "our DFT code", "is_fitted_to_such_measurements": true, "notes": ["The reference energies of O₂, F₂, Cl₂ and each metal with a U, and most values of U, were fitted to measured formation enthalpies, which may have included this crystal's."], "values": {"formation energy": -2.049}, "minus_measured": {"formation energy": 0.009}, "volume_above_measured_percent": 0.5, "magnetic_order": "antiferromagnetic", "vCPU_hours": 0.48, "longest_run": "Our DFT code, r²SCAN+U single point (28 atoms, 216 k-points, spin-polarised): 70 s on 4 vCPUs (Intel Xeon 6975P-C)"}], "hybrid functionals": [{"method": "B3LYP", "program": "our DFT code", "values": {"formation energy": -2.095}, "minus_measured": {"formation energy": -0.037}, "volume_above_measured_percent": 2.6, "magnetic_order": "antiferromagnetic", "vCPU_hours": 3.5, "longest_run": "Our DFT code, B3LYP single point (28 atoms, 32 k-points, spin-polarised): 2.5 min on 16 vCPUs (AMD EPYC)"}, {"method": "HSE06", "program": "our DFT code", "values": {"formation energy": -2.097}, "minus_measured": {"formation energy": -0.039}, "volume_above_measured_percent": 0.0, "magnetic_order": "antiferromagnetic", "vCPU_hours": 2.6, "longest_run": "Our DFT code, HSE06 single point (28 atoms, 32 k-points, spin-polarised): 2.4 min on 16 vCPUs (AMD EPYC)", "notes_on_the_results": {"notes": ["Its formation energy is from fcc Ni (space group Fm-3m, antiferromagnetic in the lowest state that our search found in HSE06, unlike the real metal), Si (space group Fd-3m) and O₂ molecules."]}}, {"method": "HSE06+D3", "program": "our DFT code", "caution": "Some of these results are doubtful; see the notes after them.", "values": {"formation energy": -2.13}, "minus_measured": {"formation energy": -0.072}, "volume_above_measured_percent": -1.4, "magnetic_order": "antiferromagnetic", "vCPU_hours": 3.2, "longest_run": "Our DFT code, HSE06+D3 single point (28 atoms, 32 k-points, spin-polarised): 3.0 min on 16 vCPUs (Intel Xeon)", "notes_on_the_results": {"notes": ["D3's coefficients change steeply with this crystal's size, which may have given it a false cell, energy, modulus or magnetic order."]}}, {"method": "HSEsol", "program": "our DFT code", "values": {"formation energy": -2.145}, "minus_measured": {"formation energy": -0.087}, "volume_above_measured_percent": -2.6, "magnetic_order": "antiferromagnetic", "vCPU_hours": 7.4, "longest_run": "Our DFT code, HSEsol relaxation (28 atoms, 32 k-points, spin-polarised, 5 steps): 11 min on 16 vCPUs (Intel Xeon)"}, {"method": "PBE0", "program": "our DFT code", "values": {"formation energy": -2.111}, "minus_measured": {"formation energy": -0.053}, "volume_above_measured_percent": -0.1, "magnetic_order": "antiferromagnetic", "vCPU_hours": 3.9, "longest_run": "Our DFT code, PBE0 single point (28 atoms, 32 k-points, spin-polarised): 5.1 min on 16 vCPUs (Intel Xeon)", "notes_on_the_results": {"notes": ["Its formation energy is from fcc Ni (space group Fm-3m, antiferromagnetic in the lowest state that our search found in PBE0, unlike the real metal), Si (space group Fd-3m) and O₂ molecules."]}}, {"method": "r²SCAN0", "program": "our DFT code", "values": {"formation energy": -2.427}, "minus_measured": {"formation energy": -0.369}, "volume_above_measured_percent": -1.5, "magnetic_order": "antiferromagnetic, undecided", "vCPU_hours": 4.1, "longest_run": "Our DFT code, r²SCAN0 single point (28 atoms, 32 k-points, spin-polarised): 4.2 min on 16 vCPUs (AMD EPYC)", "notes_on_the_results": {"notes": ["Its formation energy is from fcc Ni (space group Fm-3m, antiferromagnetic in the lowest state that our search found in r²SCAN0, unlike the real metal), Si (space group Fd-3m) and O₂ molecules."]}}, {"method": "r²SCANh", "program": "our DFT code", "values": {"formation energy": -2.165}, "minus_measured": {"formation energy": -0.107}, "volume_above_measured_percent": -0.8, "magnetic_order": "antiferromagnetic", "vCPU_hours": 4.6, "longest_run": "Our DFT code, r²SCANh single point (28 atoms, 32 k-points, spin-polarised): 7.3 min on 16 vCPUs (Intel Xeon)"}]}, "without_a_value": [{"methods": ["AM05 in VASP"], "why": "It ran, and gave no value of this that we count. Its report says: Elemental O couldn't be calculated in AM05, so there is no formation energy."}, {"methods": ["SCAN in VASP"], "why": "Our set-up doesn't run it."}, {"methods": ["revTPSS in VASP"], "why": "It gave no result. The electrons settled in another state when the bands were calculated."}, {"methods": ["OFR2 in VASP"], "why": "Our set-up doesn't run it."}]}